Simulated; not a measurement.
{"formula": "FeSO4·H2O", "space_group": "C2/c", "property": "cell", "units": {"volume": "Å³ per atom", "a": "Å", "b": "Å", "c": "Å", "β": "degrees"}, "notes": ["The measured volume is a single paper's, mostly at room temperature, and other papers' can differ from it by 1 or 2%.", "A calculated cell leaves out zero-point and thermal expansion, unless its method names them.", "The starting structure is a measured one from the Crystallography Open Database, with 18 atoms in the primitive cell.", "The ground states with a U are in r²SCAN+U (U = 2.5 eV on Fe) and PBE+U (U = 3.5 eV on Fe).", "Each ground state has the lowest of a few collinear magnetic orders, which needn't be the real crystal's.", "The measured cell has been carried to the calculated one's setting, which needn't be its paper's.", "A method without structure_from relaxed the crystal itself. Its time sums all of its runs on this crystal, with any search of magnetic orders. A method with structure_from starts from that ground state, whose runs its time leaves out, and so does one with relaxed_again_from, which then relaxes the crystal by its own method. Runs on elements and free atoms, which many crystals share, are mostly left out too. Machines differ, so like runs' times can differ severalfold. K-points are counted before symmetry."], "caution": "Some of these results are doubtful; see the notes after them.", "measured": [{"quantity": "volume", "value": 10.12, "conditions": "at 298 K", "source": "Kaduk, Acta Crystallographica B, 2002; COD 2103101"}, {"quantity": "a", "value": 7.116, "conditions": "at 298 K", "source": "Kaduk, Acta Crystallographica B, 2002; COD 2103101"}, {"quantity": "b", "value": 7.518, "conditions": "at 298 K", "source": "Kaduk, Acta Crystallographica B, 2002; COD 2103101"}, {"quantity": "c", "value": 7.599, "conditions": "at 298 K", "source": "Kaduk, Acta Crystallographica B, 2002; COD 2103101"}, {"quantity": "β", "value": 116.31, "conditions": "at 298 K", "source": "Kaduk, Acta Crystallographica B, 2002; COD 2103101"}], "calculated": {"the local density approximation": [{"method": "LDA", "program": "our DFT code", "notes": ["The ground state's runs didn't search the filling of the open d or f shell, so a state of lower energy, perhaps with a gap, may have been missed."], "values": {"volume": 9.44, "a": 6.659, "b": 7.758, "c": 7.388, "β": 117.12}, "minus_measured": {"volume": -0.68, "a": -0.457, "b": 0.24, "c": -0.211, "β": 0.81}, "volume_above_measured_percent": -6.8, "magnetic_order": "antiferromagnetic", "vCPU_hours": 3.4, "longest_run": "Our DFT code, LDA single point with band energies (36 atoms, 384 k-points, bands at 191 k-points, spin-polarised): 2.2 min on 16 vCPUs (AMD EPYC)"}], "GGAs": [{"method": "AM05", "program": "VASP 6.6.1", "notes": ["The ground state's runs didn't search the filling of the open d or f shell, so a state of lower energy, perhaps with a gap, may have been missed."], "values": {"volume": 10.27, "a": 6.81, "b": 7.866, "c": 7.615, "β": 115.03}, "minus_measured": {"volume": 0.15, "a": -0.306, "b": 0.348, "c": 0.016, "β": -1.28}, "volume_above_measured_percent": 1.4, "magnetic_order": "antiferromagnetic"}, {"method": "BLYP", "program": "our DFT code", "values": {"volume": 11.1, "a": 7.076, "b": 7.899, "c": 7.873, "β": 114.74}, "minus_measured": {"volume": 0.98, "a": -0.04, "b": 0.381, "c": 0.274, "β": -1.57}, "volume_above_measured_percent": 9.7, "magnetic_order": "antiferromagnetic", "vCPU_hours": 1.3, "longest_run": "Our DFT code, BLYP single point with band energies (36 atoms, 96 k-points, bands at 122 k-points, spin-polarised): 47 s on 16 vCPUs (AMD EPYC)"}, {"method": "PBE", "program": "our DFT code", "values": {"volume": 10.68, "a": 6.963, "b": 7.864, "c": 7.747, "β": 115}, "minus_measured": {"volume": 0.56, "a": -0.153, "b": 0.346, "c": 0.148, "β": -1.31}, "volume_above_measured_percent": 5.5, "magnetic_order": "antiferromagnetic", "vCPU_hours": 1.1, "longest_run": "Our DFT code, PBE single point with band energies (36 atoms, 120 k-points, bands at 128 k-points, spin-polarised): 35 s on 16 vCPUs (AMD EPYC)"}, {"method": "PBEsol", "program": "our DFT code", "values": {"volume": 10.07, "a": 6.823, "b": 7.774, "c": 7.573, "β": 115.52}, "minus_measured": {"volume": -0.05, "a": -0.293, "b": 0.256, "c": -0.026, "β": -0.79}, "volume_above_measured_percent": -0.5, "magnetic_order": "antiferromagnetic", "vCPU_hours": 1.0, "longest_run": "Our DFT code, PBEsol single point with band energies (36 atoms, 120 k-points, bands at 127 k-points, spin-polarised): 33 s on 16 vCPUs (AMD EPYC)"}, {"method": "revPBE", "program": "our DFT code", "values": {"volume": 11.22, "a": 7.06, "b": 7.96, "c": 7.896, "β": 114.41}, "minus_measured": {"volume": 1.1, "a": -0.056, "b": 0.442, "c": 0.297, "β": -1.9}, "volume_above_measured_percent": 10.9, "magnetic_order": "antiferromagnetic", "vCPU_hours": 1.2, "longest_run": "Our DFT code, revPBE single point with band energies (36 atoms, 96 k-points, bands at 128 k-points, spin-polarised): 72 s on 16 vCPUs (Intel Xeon)"}, {"method": "RPBE", "program": "our DFT code", "values": {"volume": 11.37, "a": 7.107, "b": 7.964, "c": 7.941, "β": 114.38}, "minus_measured": {"volume": 1.25, "a": -0.009, "b": 0.446, "c": 0.342, "β": -1.93}, "volume_above_measured_percent": 12.3, "magnetic_order": "antiferromagnetic", "vCPU_hours": 1.3, "longest_run": "Our DFT code, RPBE single point with band energies (36 atoms, 96 k-points, bands at 122 k-points, spin-polarised): 38 s on 16 vCPUs (AMD EPYC)"}, {"method": "PBEsol, at 300 K with vibrations, on the crystal relaxed again in that", "program": "Our DFT code; the learned potential PET-OMat", "relaxed_again_from": "r²SCAN+U", "calculation": "quasi-harmonic phonons", "magnetic_order_of_its_ground_state": "antiferromagnetic", "notes": ["Learned potentials only chose its wavevectors and screened its stability."], "values": {"volume": 10.16}, "details": {"volume": "and 10.03 without them"}, "minus_measured": {"volume": 0.04}, "vCPU_hours": 19, "longest_run": "Our DFT code, PBEsol single point (36 atoms, 90 k-points, spin-polarised): 2.7 min on 16 vCPUs (Intel Xeon)"}], "GGAs with dispersion forces": [{"method": "BEEF-vdW", "program": "VASP 6.6.1", "values": {"volume": 10.85, "a": 7.127, "b": 7.779, "c": 7.8, "β": 115.43}, "minus_measured": {"volume": 0.73, "a": 0.011, "b": 0.261, "c": 0.201, "β": -0.88}, "volume_above_measured_percent": 7.1, "magnetic_order": "antiferromagnetic"}, {"method": "optB86b-vdW", "program": "VASP 6.6.1", "values": {"volume": 10.08, "a": 6.973, "b": 7.661, "c": 7.575, "β": 116.25}, "minus_measured": {"volume": -0.04, "a": -0.143, "b": 0.143, "c": -0.024, "β": -0.06}, "volume_above_measured_percent": -0.4, "magnetic_order": "antiferromagnetic"}, {"method": "optB88-vdW", "program": "VASP 6.6.1", "values": {"volume": 10.15, "a": 7.008, "b": 7.652, "c": 7.596, "β": 116.29}, "minus_measured": {"volume": 0.03, "a": -0.108, "b": 0.134, "c": -0.003, "β": -0.02}, "volume_above_measured_percent": 0.2, "magnetic_order": "antiferromagnetic"}, {"method": "PBE+D3", "program": "our DFT code", "caution": "Some of these results are doubtful; see the notes after them.", "values": {"volume": 10.2, "a": 6.941, "b": 7.711, "c": 7.636, "β": 116.05}, "minus_measured": {"volume": 0.08, "a": -0.175, "b": 0.193, "c": 0.037, "β": -0.26}, "volume_above_measured_percent": 0.8, "magnetic_order": "antiferromagnetic", "vCPU_hours": 1.2, "longest_run": "Our DFT code, PBE+D3 single point with band energies (36 atoms, 120 k-points, bands at 128 k-points, spin-polarised): 46 s on 16 vCPUs (AMD EPYC)"}, {"method": "rev-vdW-DF2", "program": "VASP 6.6.1", "values": {"volume": 10.14, "a": 6.976, "b": 7.672, "c": 7.595, "β": 116.15}, "minus_measured": {"volume": 0.02, "a": -0.14, "b": 0.154, "c": -0.004, "β": -0.16}, "volume_above_measured_percent": 0.1, "magnetic_order": "antiferromagnetic"}, {"method": "revPBE+D3", "program": "our DFT code", "caution": "Some of these results are doubtful; see the notes after them.", "values": {"volume": 10.2, "a": 6.99, "b": 7.675, "c": 7.646, "β": 116.45}, "minus_measured": {"volume": 0.08, "a": -0.126, "b": 0.157, "c": 0.047, "β": 0.14}, "volume_above_measured_percent": 0.8, "magnetic_order": "antiferromagnetic", "vCPU_hours": 0.99, "longest_run": "Our DFT code, revPBE+D3 single point with band energies (36 atoms, 120 k-points, bands at 128 k-points, spin-polarised): 34 s on 16 vCPUs (AMD EPYC)"}, {"method": "rVV10", "program": "VASP 6.6.1", "values": {"volume": 10.23, "a": 7.044, "b": 7.645, "c": 7.633, "β": 116.34}, "minus_measured": {"volume": 0.11, "a": -0.072, "b": 0.127, "c": 0.034, "β": 0.03}, "volume_above_measured_percent": 1.1, "magnetic_order": "antiferromagnetic"}, {"method": "vdW-DF-cx", "program": "VASP 6.6.1", "values": {"volume": 10.08, "a": 6.921, "b": 7.709, "c": 7.565, "β": 116.02}, "minus_measured": {"volume": -0.04, "a": -0.195, "b": 0.191, "c": -0.034, "β": -0.29}, "volume_above_measured_percent": -0.5, "magnetic_order": "antiferromagnetic"}, {"method": "vdW-DF2", "program": "VASP 6.6.1", "values": {"volume": 10.81, "a": 7.213, "b": 7.704, "c": 7.791, "β": 115.99}, "minus_measured": {"volume": 0.69, "a": 0.097, "b": 0.186, "c": 0.192, "β": -0.32}, "volume_above_measured_percent": 6.8, "magnetic_order": "antiferromagnetic"}, {"method": "vdW-DF3-opt2", "program": "VASP 6.6.1", "values": {"volume": 10.04, "a": 6.962, "b": 7.648, "c": 7.568, "β": 116.27}, "minus_measured": {"volume": -0.08, "a": -0.154, "b": 0.13, "c": -0.031, "β": -0.04}, "volume_above_measured_percent": -0.8, "magnetic_order": "antiferromagnetic"}], "meta-GGAs": [{"method": "LAK", "program": "VASP 6.6.1", "values": {"volume": 10.19, "a": 7.13, "b": 7.507, "c": 7.637, "β": 116.17}, "minus_measured": {"volume": 0.07, "a": 0.014, "b": -0.011, "c": 0.038, "β": -0.14}, "volume_above_measured_percent": 0.7, "magnetic_order": "antiferromagnetic"}, {"method": "MS2", "program": "VASP 6.6.1", "values": {"volume": 10.24, "a": 7.014, "b": 7.645, "c": 7.631, "β": 115.71}, "minus_measured": {"volume": 0.12, "a": -0.102, "b": 0.127, "c": 0.032, "β": -0.6}, "volume_above_measured_percent": 1.2, "magnetic_order": "antiferromagnetic"}, {"method": "revTPSS", "program": "VASP 6.6.1", "values": {"volume": 10.49, "a": 6.946, "b": 7.839, "c": 7.677, "β": 115.36}, "minus_measured": {"volume": 0.37, "a": -0.17, "b": 0.321, "c": 0.078, "β": -0.95}, "volume_above_measured_percent": 3.6, "magnetic_order": "antiferromagnetic"}, {"method": "r²SCAN", "program": "our DFT code", "values": {"volume": 10.13, "a": 6.993, "b": 7.635, "c": 7.597, "β": 115.96}, "minus_measured": {"volume": 0.01, "a": -0.123, "b": 0.117, "c": -0.002, "β": -0.35}, "volume_above_measured_percent": 0.1, "magnetic_order": "antiferromagnetic", "vCPU_hours": 0.97, "longest_run": "Our DFT code, r²SCAN single point with band energies (36 atoms, 120 k-points, bands at 75 k-points, spin-polarised): 33 s on 16 vCPUs (AMD EPYC)"}, {"method": "r²SCAN", "program": "VASP 6.6.1", "values": {"volume": 10.13, "a": 6.981, "b": 7.641, "c": 7.601, "β": 115.93}, "minus_measured": {"volume": 0.01, "a": -0.135, "b": 0.123, "c": 0.002, "β": -0.38}, "volume_above_measured_percent": 0.1, "magnetic_order": "antiferromagnetic"}, {"method": "r²SCAN+D3", "program": "our DFT code", "caution": "Some of these results are doubtful; see the notes after them.", "values": {"volume": 9.93, "a": 6.99, "b": 7.561, "c": 7.546, "β": 116.31}, "minus_measured": {"volume": -0.19, "a": -0.126, "b": 0.043, "c": -0.053, "β": 0.0}, "volume_above_measured_percent": -1.9, "magnetic_order": "antiferromagnetic", "vCPU_hours": 0.96, "longest_run": "Our DFT code, r²SCAN+D3 single point with band energies (36 atoms, 120 k-points, bands at 75 k-points, spin-polarised): 30 s on 16 vCPUs (AMD EPYC)"}, {"method": "r²SCAN+D4", "program": "our DFT code", "values": {"volume": 9.95, "a": 6.99, "b": 7.569, "c": 7.551, "β": 116.25}, "minus_measured": {"volume": -0.17, "a": -0.126, "b": 0.051, "c": -0.048, "β": -0.06}, "volume_above_measured_percent": -1.7, "magnetic_order": "antiferromagnetic", "vCPU_hours": 0.97, "longest_run": "Our DFT code, r²SCAN+D4 single point with band energies (36 atoms, 120 k-points, bands at 75 k-points, spin-polarised): 30 s on 16 vCPUs (AMD EPYC)"}, {"method": "r²SCAN+rVV10", "program": "our DFT code", "values": {"volume": 9.87, "a": 6.997, "b": 7.543, "c": 7.518, "β": 116.37}, "minus_measured": {"volume": -0.25, "a": -0.119, "b": 0.025, "c": -0.081, "β": 0.06}, "volume_above_measured_percent": -2.5, "magnetic_order": "antiferromagnetic", "vCPU_hours": 1.1, "longest_run": "Our DFT code, r²SCAN+rVV10 single point with band energies (36 atoms, 120 k-points, bands at 18 k-points, spin-polarised): 36 s on 16 vCPUs (Intel Xeon)"}], "functionals with a Hubbard U": [{"method": "PBE+U", "program": "our DFT code", "values": {"volume": 10.8, "a": 6.952, "b": 7.923, "c": 7.804, "β": 115.18}, "minus_measured": {"volume": 0.68, "a": -0.164, "b": 0.405, "c": 0.205, "β": -1.13}, "volume_above_measured_percent": 6.7, "magnetic_order": "antiferromagnetic", "vCPU_hours": 1.1, "longest_run": "Our DFT code, PBE+U search for the lowest filling of the orbitals (18 atoms, 18 k-points, spin-polarised, light settings): 48 s on 4 vCPUs (AMD EPYC)"}, {"method": "r²SCAN+U", "program": "our DFT code", "values": {"volume": 10.21, "a": 6.983, "b": 7.675, "c": 7.635, "β": 116.04}, "minus_measured": {"volume": 0.09, "a": -0.133, "b": 0.157, "c": 0.036, "β": -0.27}, "volume_above_measured_percent": 0.9, "magnetic_order": "antiferromagnetic", "vCPU_hours": 1.4, "longest_run": "Our DFT code, r²SCAN+U search for the lowest filling of the orbitals (18 atoms, 18 k-points, spin-polarised, light settings): 88 s on 4 vCPUs (AMD EPYC)"}, {"method": "r²SCAN+U, at 300 K with vibrations", "program": "Our DFT code; the learned potential PET-OMat", "structure_from": "r²SCAN+U", "calculation": "quasi-harmonic phonons", "magnetic_order_of_its_ground_state": "antiferromagnetic", "notes": ["Learned potentials only chose its wavevectors and screened its stability."], "values": {"volume": 10.33}, "details": {"volume": "and 10.21 without them"}, "minus_measured": {"volume": 0.21}, "vCPU_hours": 21, "longest_run": "Our DFT code, r²SCAN+U single point (72 atoms, 18 k-points, spin-polarised): 2.1 min on 16 vCPUs (Intel Xeon)"}], "hybrid functionals": [{"method": "B3LYP", "program": "our DFT code", "values": {"volume": 10.74, "a": 7.025, "b": 7.804, "c": 7.788, "β": 115.14}, "minus_measured": {"volume": 0.62, "a": -0.091, "b": 0.286, "c": 0.189, "β": -1.17}, "volume_above_measured_percent": 6.1, "magnetic_order": "antiferromagnetic", "vCPU_hours": 6.8, "longest_run": "Our DFT code, B3LYP single point (36 atoms, 24 k-points, spin-polarised): 6.8 min on 16 vCPUs (AMD EPYC)"}, {"method": "HSE06", "program": "our DFT code", "values": {"volume": 10.44, "a": 6.928, "b": 7.79, "c": 7.705, "β": 115.36}, "minus_measured": {"volume": 0.32, "a": -0.188, "b": 0.272, "c": 0.106, "β": -0.95}, "volume_above_measured_percent": 3.1, "magnetic_order": "antiferromagnetic", "vCPU_hours": 7.1, "longest_run": "Our DFT code, HSE06 single point (36 atoms, 24 k-points, spin-polarised): 8.4 min on 16 vCPUs (AMD EPYC)"}, {"method": "HSE06+D3", "program": "our DFT code", "caution": "Some of these results are doubtful; see the notes after them.", "values": {"volume": 9.99, "a": 6.923, "b": 7.626, "c": 7.595, "β": 116.29}, "minus_measured": {"volume": -0.13, "a": -0.193, "b": 0.108, "c": -0.004, "β": -0.02}, "volume_above_measured_percent": -1.4, "magnetic_order": "antiferromagnetic", "vCPU_hours": 6.9, "longest_run": "Our DFT code, HSE06+D3 single point (36 atoms, 24 k-points, spin-polarised): 10 min on 16 vCPUs (Intel Xeon)"}, {"method": "HSEsol", "program": "our DFT code", "values": {"volume": 10.0, "a": 6.826, "b": 7.731, "c": 7.573, "β": 115.74}, "minus_measured": {"volume": -0.12, "a": -0.29, "b": 0.213, "c": -0.026, "β": -0.57}, "volume_above_measured_percent": -1.2, "magnetic_order": "antiferromagnetic", "vCPU_hours": 23, "longest_run": "Our DFT code, HSEsol relaxation (36 atoms, 24 k-points, spin-polarised, 8 steps): 35 min on 16 vCPUs (AMD EPYC)"}, {"method": "PBE0", "program": "our DFT code", "values": {"volume": 10.42, "a": 6.928, "b": 7.788, "c": 7.696, "β": 115.37}, "minus_measured": {"volume": 0.3, "a": -0.188, "b": 0.27, "c": 0.097, "β": -0.94}, "volume_above_measured_percent": 3.0, "magnetic_order": "antiferromagnetic", "vCPU_hours": 7.8, "longest_run": "Our DFT code, PBE0 relaxation (18 atoms, 48 k-points, spin-polarised, 9 steps): 8.1 min on 16 vCPUs (Intel Xeon)"}, {"method": "r²SCAN0", "program": "our DFT code", "values": {"volume": 10.08, "a": 6.958, "b": 7.634, "c": 7.599, "β": 115.97}, "minus_measured": {"volume": -0.04, "a": -0.158, "b": 0.116, "c": 0.0, "β": -0.34}, "volume_above_measured_percent": -0.4, "magnetic_order": "antiferromagnetic", "vCPU_hours": 8.6, "longest_run": "Our DFT code, r²SCAN0 single point (36 atoms, 24 k-points, spin-polarised): 16 min on 16 vCPUs (AMD EPYC)"}, {"method": "r²SCANh", "program": "our DFT code", "values": {"volume": 10.1, "a": 6.978, "b": 7.633, "c": 7.595, "β": 115.94}, "minus_measured": {"volume": -0.02, "a": -0.138, "b": 0.115, "c": -0.004, "β": -0.37}, "volume_above_measured_percent": -0.2, "magnetic_order": "antiferromagnetic", "vCPU_hours": 6.1, "longest_run": "Our DFT code, r²SCANh single point (36 atoms, 24 k-points, spin-polarised): 8.6 min on 16 vCPUs (AMD EPYC)"}]}, "without_a_value": [{"methods": ["SCAN in VASP"], "why": "Our set-up doesn't run it."}, {"methods": ["OFR2 in VASP"], "why": "Our set-up doesn't run it."}, {"methods": ["AFQMC on the volume"], "why": "Our set-up doesn't run it: As it's set up here, AFQMC walks closed shells at one k-point, so it takes only an insulator without moments, and this crystal isn't one."}], "notes_on_the_results": {"notes_on_several_methods": [{"methods": ["PBE+D3", "revPBE+D3", "r²SCAN+D3", "HSE06+D3"], "note": "D3's coefficients change steeply with this crystal's size, which may have given it a false cell, energy, modulus or magnetic order."}]}}